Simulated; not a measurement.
{"formula": "ReB2", "space_group": "P6_3/mmc", "property": "thermal expansion", "units": {"linear thermal expansion along c": "10⁻⁶/K", "linear thermal expansion in the basal plane": "10⁻⁶/K"}, "notes": ["The starting structure is a measured one from the Crystallography Open Database, with 6 atoms in the primitive cell.", "A method without structure_from relaxed the crystal itself. Its time sums all of its runs on this crystal, with any search of magnetic orders. A method with structure_from starts from that ground state, whose runs its time leaves out, and so does one with relaxed_again_from, which then relaxes the crystal by its own method. Runs on elements and free atoms, which many crystals share, are mostly left out too. Machines differ, so like runs' times can differ severalfold. K-points are counted before symmetry."], "notes_on_several_methods": [{"methods": "all", "note": "This first-order formula was chosen here over the full quasi-harmonic one because it matched measured expansions better, and this crystal may have been among those compared."}], "measured": [{"quantity": "linear thermal expansion along c", "value": 4.8, "conditions": "along c, at 300 K, by x-ray diffraction, on a powder", "source": "Lonnberg, Journal of the Less-Common Metals, 1988"}, {"quantity": "linear thermal expansion in the basal plane", "value": 4.5, "conditions": "in the basal plane, at 300 K, by x-ray diffraction, on a powder", "source": "Lonnberg, Journal of the Less-Common Metals, 1988"}], "calculated": {"learned potentials": [{"method": "PET-MAD, quasi-harmonic to first order, on a structure that the potential relaxed and DFT didn't, at 300 K", "program": "the learned potential PET-MAD", "relaxed_again_from": "r²SCAN", "calculation": "quasi-harmonic phonons in a learned potential", "notes": ["The axes are those of its cell in P6_3/mmc, with a = 2.90 and c = 7.49 Å. The values along them are very unsure: the length of our pulls alone can part two equivalent directions by 10 × 10⁻⁶/K, as it did when hcp Zr was treated as orthorhombic. It leaves out electrons, spins, defects, melting and other changes of phase, and any anharmonicity beyond the modes' shift with strain."], "values": {"linear thermal expansion along c": 3.37, "linear thermal expansion in the basal plane": 5.17}, "minus_measured": {"linear thermal expansion along c": -1.43, "linear thermal expansion in the basal plane": 0.67}, "vCPU_hours": 0.16, "longest_run": "The learned potential PET-MAD, relaxation, and quasi-harmonic phonons in supercells (6-atom unit cell): 2.2 min on 4 vCPUs (AMD EPYC)"}, {"method": "PET-OMAD, quasi-harmonic to first order, on a structure that the potential relaxed and DFT didn't, at 300 K", "program": "the learned potential PET-OMAD", "relaxed_again_from": "r²SCAN", "calculation": "quasi-harmonic phonons in a learned potential", "values": {"linear thermal expansion along c": 3.76, "linear thermal expansion in the basal plane": 4.63}, "minus_measured": {"linear thermal expansion along c": -1.04, "linear thermal expansion in the basal plane": 0.13}, "vCPU_hours": 0.11, "longest_run": "The learned potential PET-OMAD, relaxation, and quasi-harmonic phonons in supercells (6-atom unit cell): 89 s on 4 vCPUs (AMD EPYC)", "notes_on_the_results": {"notes": ["The axes are those of its cell in P6_3/mmc, with a = 2.89 and c = 7.46 Å. The values along them are very unsure: the length of our pulls alone can part two equivalent directions by 10 × 10⁻⁶/K, as it did when hcp Zr was treated as orthorhombic."]}}, {"method": "PET-OMat, quasi-harmonic to first order, on a structure that the potential relaxed and DFT didn't, at 300 K", "program": "the learned potential PET-OMat", "relaxed_again_from": "r²SCAN", "calculation": "quasi-harmonic phonons in a learned potential", "notes": ["The axes are those of its cell in P6_3/mmc, with a = 2.91 and c = 7.49 Å. The values along them are very unsure: the length of our pulls alone can part two equivalent directions by 10 × 10⁻⁶/K, as it did when hcp Zr was treated as orthorhombic. It leaves out electrons, spins, defects, melting and other changes of phase, and any anharmonicity beyond the modes' shift with strain."], "values": {"linear thermal expansion along c": 3.7, "linear thermal expansion in the basal plane": 3.92}, "minus_measured": {"linear thermal expansion along c": -1.1, "linear thermal expansion in the basal plane": -0.58}, "vCPU_hours": 0.1, "longest_run": "The learned potential PET-OMat, relaxation, and quasi-harmonic phonons in supercells (6-atom unit cell): 83 s on 4 vCPUs (AMD EPYC)"}], "GGAs": [{"method": "PBEsol, quasi-harmonic to first order, at 300 K, on the crystal relaxed again in that", "program": "The DFT code; the learned potential PET-OMAD; the learned potential PET-MAD; the learned potential PET-OMat", "relaxed_again_from": "r²SCAN", "calculation": "quasi-harmonic phonons", "notes": ["Learned potentials only chose its wavevectors and screened its stability."], "values": {"linear thermal expansion along c": 3.78, "linear thermal expansion in the basal plane": 3.83}, "minus_measured": {"linear thermal expansion along c": -1.02, "linear thermal expansion in the basal plane": -0.67}, "vCPU_hours": 4.0, "longest_run": "PBEsol single point (24 atoms, 144 k-points): 18 s on 16 vCPUs (Intel Xeon)"}], "meta-GGAs": [{"method": "r²SCAN, quasi-harmonic to first order, at 300 K", "program": "The DFT code; the learned potential PET-OMAD; the learned potential PET-MAD; the learned potential PET-OMat", "structure_from": "r²SCAN", "calculation": "quasi-harmonic phonons", "notes": ["Learned potentials only chose its wavevectors and screened its stability."], "values": {"linear thermal expansion along c": 3.73, "linear thermal expansion in the basal plane": 3.88}, "minus_measured": {"linear thermal expansion along c": -1.07, "linear thermal expansion in the basal plane": -0.62}, "vCPU_hours": 7.1, "longest_run": "r²SCAN single point (24 atoms, 144 k-points): 30 s on 16 vCPUs (Intel Xeon)"}]}}